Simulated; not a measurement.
{"formula": "CaBr2", "space_group": "Pnnm", "property": "cell", "units": {"volume": "Å³ per atom", "a": "Å", "b": "Å", "c": "Å"}, "notes": ["The measured volume is a single paper's, mostly at room temperature, and other papers' can differ from it by 1 or 2%.", "A calculated cell leaves out zero-point and thermal expansion, unless its method names them.", "The starting structure is a measured one from the Crystallography Open Database, with 6 atoms in the primitive cell.", "A method without structure_from relaxed the crystal itself. Its time sums all of its runs on this crystal, with any search of magnetic orders. A method with structure_from starts from that ground state, whose runs its time leaves out, and so does one with relaxed_again_from, which then relaxes the crystal by its own method. Runs on elements and free atoms, which many crystals share, are mostly left out too. Machines differ, so like runs' times can differ severalfold. K-points are counted before symmetry."], "measured": [{"quantity": "volume", "value": 32.74, "conditions": "at an unlisted temperature", "source": "Brackett et al., Journal of Inorganic and Nuclear Chemistry 25, 1295, 1963; COD 4031227"}, {"quantity": "a", "value": 6.584, "conditions": "at an unlisted temperature", "source": "Brackett et al., Journal of Inorganic and Nuclear Chemistry 25, 1295, 1963; COD 4031227"}, {"quantity": "b", "value": 6.871, "conditions": "at an unlisted temperature", "source": "Brackett et al., Journal of Inorganic and Nuclear Chemistry 25, 1295, 1963; COD 4031227"}, {"quantity": "c", "value": 4.342, "conditions": "at an unlisted temperature", "source": "Brackett et al., Journal of Inorganic and Nuclear Chemistry 25, 1295, 1963; COD 4031227"}], "calculated": {"learned potentials": [{"method": "MACE-MPA-0 (a learned potential that was trained on PBE), at its own relaxed structure and not DFT's", "program": "UPET 0.3.1; MACE 0.3.16; ASE 3.30", "calculation": "a look by learned potentials", "qualified_as": {"volume": "in space group P4_2/mnm"}, "values": {"volume": 34.65}, "minus_measured": {"volume": 1.91}, "vCPU_hours": 0.31, "longest_run": "The learned potentials MACE-MPA-0, PET-MAD, PET-OMat and PET-OMATPES, relaxation in each (1 atom): 37 s on 4 vCPUs (AMD EPYC)", "time_is_shared_with": ["PET-MAD", "PET-OMATPES", "PET-OMat"]}, {"method": "PET-MAD (a learned potential that was trained on r²SCAN), at its own relaxed structure and not DFT's", "program": "UPET 0.3.1; MACE 0.3.16; ASE 3.30", "calculation": "a look by learned potentials", "values": {"volume": 33.06}, "minus_measured": {"volume": 0.32}, "vCPU_hours": 0.31, "longest_run": "The learned potentials MACE-MPA-0, PET-MAD, PET-OMat and PET-OMATPES, relaxation in each (1 atom): 37 s on 4 vCPUs (AMD EPYC)", "time_is_shared_with": ["PET-OMATPES", "PET-OMat", "MACE-MPA-0"]}, {"method": "PET-OMat (a learned potential that was trained on PBE), at its own relaxed structure and not DFT's", "program": "UPET 0.3.1; MACE 0.3.16; ASE 3.30", "calculation": "a look by learned potentials", "values": {"volume": 34.49}, "minus_measured": {"volume": 1.75}, "vCPU_hours": 0.31, "longest_run": "The learned potentials MACE-MPA-0, PET-MAD, PET-OMat and PET-OMATPES, relaxation in each (1 atom): 37 s on 4 vCPUs (AMD EPYC)", "time_is_shared_with": ["PET-MAD", "PET-OMATPES", "MACE-MPA-0"]}, {"method": "PET-OMATPES (a learned potential that was trained on r²SCAN), at its own relaxed structure and not DFT's", "program": "UPET 0.3.1; MACE 0.3.16; ASE 3.30", "calculation": "a look by learned potentials", "values": {"volume": 33.07}, "minus_measured": {"volume": 0.33}, "vCPU_hours": 0.31, "longest_run": "The learned potentials MACE-MPA-0, PET-MAD, PET-OMat and PET-OMATPES, relaxation in each (1 atom): 37 s on 4 vCPUs (AMD EPYC)", "time_is_shared_with": ["PET-MAD", "PET-OMat", "MACE-MPA-0"]}], "the local density approximation": [{"method": "LDA", "program": "our DFT code", "values": {"volume": 30.04, "a": 6.344, "b": 6.753, "c": 4.207}, "minus_measured": {"volume": -2.7, "a": -0.24, "b": -0.118, "c": -0.135}, "volume_above_measured_percent": -8.2, "vCPU_hours": 0.04, "longest_run": "Our DFT code, LDA single point with band energies (6 atoms, 54 k-points, bands at 93 k-points): 10 s on 4 vCPUs (Intel Xeon)"}], "GGAs": [{"method": "AM05", "program": "VASP 6.6.1", "values": {"volume": 33.16, "a": 6.641, "b": 6.899, "c": 4.342}, "minus_measured": {"volume": 0.42, "a": 0.057, "b": 0.028, "c": 0.0}, "volume_above_measured_percent": 1.3}, {"method": "BLYP", "program": "our DFT code", "values": {"volume": 36.09, "a": 6.954, "b": 7.002, "c": 4.447}, "minus_measured": {"volume": 3.35, "a": 0.37, "b": 0.131, "c": 0.105}, "volume_above_measured_percent": 10.2, "vCPU_hours": 0.066, "longest_run": "Our DFT code, BLYP relaxation (6 atoms, 48 k-points, 8 steps): 13 s on 4 vCPUs (Intel Xeon)", "notes_on_the_results": {"notes": ["Its relaxed structure has space group P4_2/mnm, to within 0.1 Å."]}}, {"method": "PBE", "program": "VASP 6.6.1", "values": {"volume": 34.05, "a": 6.689, "b": 6.975, "c": 4.379}, "minus_measured": {"volume": 1.31, "a": 0.105, "b": 0.104, "c": 0.037}, "volume_above_measured_percent": 4.0}, {"method": "PBE", "program": "our DFT code", "values": {"volume": 34.19, "a": 6.716, "b": 6.964, "c": 4.386}, "minus_measured": {"volume": 1.45, "a": 0.132, "b": 0.093, "c": 0.044}, "volume_above_measured_percent": 4.4, "vCPU_hours": 0.051, "longest_run": "Our DFT code, PBE single point with band energies (6 atoms, 48 k-points, bands at 84 k-points): 15 s on 4 vCPUs (Intel Xeon)"}, {"method": "PBEsol", "program": "our DFT code", "values": {"volume": 31.92, "a": 6.512, "b": 6.844, "c": 4.297}, "minus_measured": {"volume": -0.82, "a": -0.072, "b": -0.027, "c": -0.045}, "volume_above_measured_percent": -2.5, "vCPU_hours": 0.046, "longest_run": "Our DFT code, PBEsol single point with band energies (6 atoms, 54 k-points, bands at 87 k-points): 12 s on 4 vCPUs (Intel Xeon)"}, {"method": "PBEsol", "program": "VASP 6.6.1", "values": {"volume": 31.82, "a": 6.496, "b": 6.842, "c": 4.295}, "minus_measured": {"volume": -0.92, "a": -0.088, "b": -0.029, "c": -0.047}, "volume_above_measured_percent": -2.8}, {"method": "revPBE", "program": "our DFT code", "values": {"volume": 36.26}, "minus_measured": {"volume": 3.52}, "volume_above_measured_percent": 10.7, "vCPU_hours": 0.059, "longest_run": "Our DFT code, revPBE relaxation (6 atoms, 48 k-points, 8 steps): 12 s on 4 vCPUs (Intel Xeon)", "notes_on_the_results": {"notes": ["Its relaxed structure has space group P4_2/mnm."]}}, {"method": "RPBE", "program": "our DFT code", "values": {"volume": 36.74}, "minus_measured": {"volume": 4.0}, "volume_above_measured_percent": 12.2, "vCPU_hours": 0.058, "longest_run": "Our DFT code, RPBE relaxation (6 atoms, 48 k-points, 7 steps): 12 s on 4 vCPUs (Intel Xeon)", "notes_on_the_results": {"notes": ["Its relaxed structure has space group P4_2/mnm."]}}], "GGAs with dispersion forces": [{"method": "BEEF-vdW", "program": "VASP 6.6.1", "values": {"volume": 34.91, "a": 6.728, "b": 7.056, "c": 4.411}, "minus_measured": {"volume": 2.17, "a": 0.144, "b": 0.185, "c": 0.069}, "volume_above_measured_percent": 6.6}, {"method": "optB86b-vdW", "program": "VASP 6.6.1", "values": {"volume": 32.09, "a": 6.5, "b": 6.9, "c": 4.293}, "minus_measured": {"volume": -0.65, "a": -0.084, "b": 0.029, "c": -0.049}, "volume_above_measured_percent": -2.0}, {"method": "optB88-vdW", "program": "VASP 6.6.1", "values": {"volume": 32.31, "a": 6.515, "b": 6.915, "c": 4.303}, "minus_measured": {"volume": -0.43, "a": -0.069, "b": 0.044, "c": -0.039}, "volume_above_measured_percent": -1.3}, {"method": "PBE+D3", "program": "our DFT code", "values": {"volume": 31.97, "a": 6.475, "b": 6.888, "c": 4.3}, "minus_measured": {"volume": -0.77, "a": -0.109, "b": 0.017, "c": -0.042}, "volume_above_measured_percent": -2.4, "vCPU_hours": 0.047, "longest_run": "Our DFT code, PBE+D3 single point with band energies (6 atoms, 48 k-points, bands at 87 k-points): 13 s on 4 vCPUs (Intel Xeon)"}, {"method": "rev-vdW-DF2", "program": "VASP 6.6.1", "values": {"volume": 32.21, "a": 6.505, "b": 6.909, "c": 4.3}, "minus_measured": {"volume": -0.53, "a": -0.079, "b": 0.038, "c": -0.042}, "volume_above_measured_percent": -1.6}, {"method": "revPBE+D3", "program": "our DFT code", "values": {"volume": 31.79, "a": 6.447, "b": 6.888, "c": 4.295}, "minus_measured": {"volume": -0.95, "a": -0.137, "b": 0.017, "c": -0.047}, "volume_above_measured_percent": -2.9, "vCPU_hours": 0.047, "longest_run": "Our DFT code, revPBE+D3 single point (6 atoms, 192 k-points): 10 s on 4 vCPUs (Intel Xeon)"}, {"method": "rVV10", "program": "VASP 6.6.1", "values": {"volume": 32.58, "a": 6.52, "b": 6.945, "c": 4.317}, "minus_measured": {"volume": -0.16, "a": -0.064, "b": 0.074, "c": -0.025}, "volume_above_measured_percent": -0.5}, {"method": "vdW-DF-cx", "program": "VASP 6.6.1", "values": {"volume": 31.98, "a": 6.486, "b": 6.895, "c": 4.29}, "minus_measured": {"volume": -0.76, "a": -0.098, "b": 0.024, "c": -0.052}, "volume_above_measured_percent": -2.3}, {"method": "vdW-DF2", "program": "VASP 6.6.1", "values": {"volume": 34.48, "a": 6.655, "b": 7.07, "c": 4.397}, "minus_measured": {"volume": 1.74, "a": 0.071, "b": 0.199, "c": 0.055}, "volume_above_measured_percent": 5.3}, {"method": "vdW-DF3-opt2", "program": "VASP 6.6.1", "values": {"volume": 31.84, "a": 6.479, "b": 6.884, "c": 4.283}, "minus_measured": {"volume": -0.9, "a": -0.105, "b": 0.013, "c": -0.059}, "volume_above_measured_percent": -2.7}], "meta-GGAs": [{"method": "LAK", "program": "VASP 6.6.1", "values": {"volume": 32.97, "a": 6.543, "b": 6.978, "c": 4.333}, "minus_measured": {"volume": 0.23, "a": -0.041, "b": 0.107, "c": -0.009}, "volume_above_measured_percent": 0.7}, {"method": "MS2", "program": "VASP 6.6.1", "values": {"volume": 33.14, "a": 6.596, "b": 6.925, "c": 4.352}, "minus_measured": {"volume": 0.4, "a": 0.012, "b": 0.054, "c": 0.01}, "volume_above_measured_percent": 1.2}, {"method": "OFR2", "program": "VASP 6.6.1", "values": {"volume": 31.54, "a": 6.467, "b": 6.848, "c": 4.273}, "minus_measured": {"volume": -1.2, "a": -0.117, "b": -0.023, "c": -0.069}, "volume_above_measured_percent": -3.7}, {"method": "revTPSS", "program": "VASP 6.6.1", "values": {"volume": 33.52, "a": 6.646, "b": 6.926, "c": 4.37}, "minus_measured": {"volume": 0.78, "a": 0.062, "b": 0.055, "c": 0.028}, "volume_above_measured_percent": 2.4}, {"method": "r²SCAN", "program": "our DFT code", "values": {"volume": 33.0, "a": 6.587, "b": 6.931, "c": 4.338}, "minus_measured": {"volume": 0.26, "a": 0.003, "b": 0.06, "c": -0.004}, "volume_above_measured_percent": 0.8, "vCPU_hours": 0.052, "longest_run": "Our DFT code, r²SCAN single point with band energies (6 atoms, 48 k-points, bands at 88 k-points): 14 s on 4 vCPUs (Intel Xeon)"}, {"method": "r²SCAN", "program": "VASP 6.6.1", "values": {"volume": 32.94, "a": 6.576, "b": 6.942, "c": 4.33}, "minus_measured": {"volume": 0.2, "a": -0.008, "b": 0.071, "c": -0.012}, "volume_above_measured_percent": 0.6}, {"method": "r²SCAN", "program": "ABINIT 10.8.3", "values": {"volume": 32.98, "a": 6.578, "b": 6.945, "c": 4.332}, "minus_measured": {"volume": 0.24, "a": -0.006, "b": 0.074, "c": -0.01}, "volume_above_measured_percent": 0.7}, {"method": "r²SCAN+D3", "program": "our DFT code", "values": {"volume": 32.19, "a": 6.504, "b": 6.9, "c": 4.304}, "minus_measured": {"volume": -0.55, "a": -0.08, "b": 0.029, "c": -0.038}, "volume_above_measured_percent": -1.7, "vCPU_hours": 0.056, "longest_run": "Our DFT code, r²SCAN+D3 single point with band energies (6 atoms, 48 k-points, bands at 87 k-points): 13 s on 4 vCPUs (Intel Xeon)"}, {"method": "r²SCAN+D4", "program": "our DFT code", "values": {"volume": 32.45, "a": 6.531, "b": 6.909, "c": 4.315}, "minus_measured": {"volume": -0.29, "a": -0.053, "b": 0.038, "c": -0.027}, "volume_above_measured_percent": -0.9, "vCPU_hours": 0.053, "longest_run": "Our DFT code, r²SCAN+D4 single point (6 atoms, 192 k-points): 12 s on 4 vCPUs (Intel Xeon)"}, {"method": "r²SCAN+rVV10", "program": "our DFT code", "values": {"volume": 32.1, "a": 6.497, "b": 6.896, "c": 4.299}, "minus_measured": {"volume": -0.64, "a": -0.087, "b": 0.025, "c": -0.043}, "volume_above_measured_percent": -1.9, "vCPU_hours": 0.051, "longest_run": "Our DFT code, r²SCAN+rVV10 single point with band energies (6 atoms, 48 k-points, bands at 87 k-points): 13 s on 4 vCPUs (Intel Xeon)"}, {"method": "r²SCAN-L", "program": "VASP 6.6.1", "values": {"volume": 32.5, "a": 6.542, "b": 6.914, "c": 4.311}, "minus_measured": {"volume": -0.24, "a": -0.042, "b": 0.043, "c": -0.031}, "volume_above_measured_percent": -0.7}, {"method": "SCAN", "program": "VASP 6.6.1", "values": {"volume": 32.62, "a": 6.552, "b": 6.919, "c": 4.318}, "minus_measured": {"volume": -0.12, "a": -0.032, "b": 0.048, "c": -0.024}, "volume_above_measured_percent": -0.3}], "hybrid functionals": [{"method": "B3LYP", "program": "our DFT code", "values": {"volume": 35.35, "a": 6.91, "b": 6.934, "c": 4.427}, "minus_measured": {"volume": 2.61, "a": 0.326, "b": 0.063, "c": 0.085}, "volume_above_measured_percent": 8.0, "vCPU_hours": 0.2, "longest_run": "Our DFT code, B3LYP relaxation (6 atoms, 16 k-points, 8 steps): 23 s on 16 vCPUs (AMD EPYC)", "notes_on_the_results": {"notes": ["Its relaxed structure has space group P4_2/mnm, to within 0.1 Å."]}}, {"method": "HSE06", "program": "our DFT code", "values": {"volume": 33.72, "a": 6.647, "b": 6.956, "c": 4.375}, "minus_measured": {"volume": 0.98, "a": 0.063, "b": 0.085, "c": 0.033}, "volume_above_measured_percent": 3.0, "vCPU_hours": 0.13, "longest_run": "Our DFT code, r²SCAN single point with band energies (6 atoms, 48 k-points, bands at 78 k-points): 11 s on 4 vCPUs (AMD EPYC)"}, {"method": "HSE06", "program": "VASP 6.6.1", "values": {"volume": 33.43, "a": 6.634, "b": 6.909, "c": 4.376}, "minus_measured": {"volume": 0.69, "a": 0.05, "b": 0.038, "c": 0.034}, "volume_above_measured_percent": 2.1}, {"method": "HSE06+D3", "program": "our DFT code", "values": {"volume": 31.37, "a": 6.408, "b": 6.864, "c": 4.28}, "minus_measured": {"volume": -1.37, "a": -0.176, "b": -0.007, "c": -0.062}, "volume_above_measured_percent": -4.2, "vCPU_hours": 0.15, "longest_run": "Our DFT code, HSE06+D3 relaxation (6 atoms, 16 k-points, 4 steps): 11 s on 16 vCPUs (AMD EPYC)"}, {"method": "HSEsol", "program": "our DFT code", "values": {"volume": 32.17, "a": 6.518, "b": 6.861, "c": 4.316}, "minus_measured": {"volume": -0.57, "a": -0.066, "b": -0.01, "c": -0.026}, "volume_above_measured_percent": -1.7, "vCPU_hours": 0.37, "longest_run": "Our DFT code, HSEsol relaxation (6 atoms, 16 k-points, 5 steps): 57 s on 16 vCPUs (AMD EPYC)"}, {"method": "PBE0", "program": "our DFT code", "values": {"volume": 33.66, "a": 6.642, "b": 6.953, "c": 4.373}, "minus_measured": {"volume": 0.92, "a": 0.058, "b": 0.082, "c": 0.031}, "volume_above_measured_percent": 2.8, "vCPU_hours": 0.16, "longest_run": "Our DFT code, r²SCAN single point with band energies (6 atoms, 48 k-points, bands at 78 k-points): 12 s on 4 vCPUs (AMD EPYC)"}, {"method": "r²SCAN0", "program": "our DFT code", "values": {"volume": 33.0, "a": 6.587, "b": 6.931, "c": 4.338}, "minus_measured": {"volume": 0.26, "a": 0.003, "b": 0.06, "c": -0.004}, "volume_above_measured_percent": 0.8, "vCPU_hours": 0.14, "longest_run": "Our DFT code, r²SCAN single point with band energies (6 atoms, 48 k-points, bands at 88 k-points): 14 s on 4 vCPUs (Intel Xeon)"}, {"method": "r²SCANh", "program": "our DFT code", "values": {"volume": 33.0, "a": 6.587, "b": 6.931, "c": 4.338}, "minus_measured": {"volume": 0.26, "a": 0.003, "b": 0.06, "c": -0.004}, "volume_above_measured_percent": 0.8, "vCPU_hours": 0.14, "longest_run": "Our DFT code, r²SCAN single point with band energies (6 atoms, 48 k-points, bands at 88 k-points): 14 s on 4 vCPUs (Intel Xeon)"}]}}